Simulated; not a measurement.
{"formula": "Sb2O5", "space_group": "C2/c", "property": "cell", "units": {"volume": "Å³ per atom", "a": "Å", "b": "Å", "c": "Å", "β": "degrees"}, "notes": ["The measured volume is a single paper's, mostly at room temperature, and other papers' can differ from it by 1 or 2%.", "A calculated cell leaves out zero-point and thermal expansion, unless its method names them.", "The starting structure is a measured one from the Crystallography Open Database, with 14 atoms in the primitive cell.", "This is the usual monoclinic Sb₂O₅. An early report has it as cubic.", "The measured cell has been carried to the calculated one's setting, which needn't be its paper's.", "A method without structure_from relaxed the crystal itself. Its time sums all of its runs on this crystal, with any search of magnetic orders. A method with structure_from starts from that ground state, whose runs its time leaves out, and so does one with relaxed_again_from, which then relaxes the crystal by its own method. Runs on elements and free atoms, which many crystals share, are mostly left out too. Machines differ, so like runs' times can differ severalfold. K-points are counted before symmetry."], "measured": [{"quantity": "volume", "value": 11.37, "conditions": "at an unlisted temperature", "source": "Jansen, Acta Crystallographica B, 1979; COD 9011205"}, {"quantity": "a", "value": 12.646, "conditions": "at an unlisted temperature", "source": "Jansen, Acta Crystallographica B, 1979; COD 9011205"}, {"quantity": "b", "value": 4.782, "conditions": "at an unlisted temperature", "source": "Jansen, Acta Crystallographica B, 1979; COD 9011205"}, {"quantity": "c", "value": 5.425, "conditions": "at an unlisted temperature", "source": "Jansen, Acta Crystallographica B, 1979; COD 9011205"}, {"quantity": "β", "value": 103.91, "conditions": "at an unlisted temperature", "source": "Jansen, Acta Crystallographica B, 1979; COD 9011205"}], "calculated": {"learned potentials": [{"method": "MACE-MPA-0 (a learned potential that was trained on PBE), at its own relaxed structure and not DFT's", "program": "UPET 0.3.1; MACE 0.3.16; ASE 3.30", "calculation": "a look by learned potentials", "values": {"volume": 11.97}, "minus_measured": {"volume": 0.6}, "vCPU_hours": 0.71, "longest_run": "The learned potentials MACE-MPA-0, PET-MAD, PET-OMat and PET-OMATPES, relaxation in each (66 atoms): 2.2 min on 4 vCPUs (Intel Xeon)", "time_is_shared_with": ["PET-MAD", "PET-OMATPES", "PET-OMat"]}, {"method": "PET-MAD (a learned potential that was trained on r²SCAN), at its own relaxed structure and not DFT's", "program": "UPET 0.3.1; MACE 0.3.16; ASE 3.30", "calculation": "a look by learned potentials", "values": {"volume": 11.58}, "minus_measured": {"volume": 0.21}, "vCPU_hours": 0.71, "longest_run": "The learned potentials MACE-MPA-0, PET-MAD, PET-OMat and PET-OMATPES, relaxation in each (66 atoms): 2.2 min on 4 vCPUs (Intel Xeon)", "time_is_shared_with": ["PET-OMATPES", "PET-OMat", "MACE-MPA-0"]}, {"method": "PET-OMat (a learned potential that was trained on PBE), at its own relaxed structure and not DFT's", "program": "UPET 0.3.1; MACE 0.3.16; ASE 3.30", "calculation": "a look by learned potentials", "values": {"volume": 12.07}, "minus_measured": {"volume": 0.7}, "vCPU_hours": 0.71, "longest_run": "The learned potentials MACE-MPA-0, PET-MAD, PET-OMat and PET-OMATPES, relaxation in each (66 atoms): 2.2 min on 4 vCPUs (Intel Xeon)", "time_is_shared_with": ["PET-MAD", "PET-OMATPES", "MACE-MPA-0"]}, {"method": "PET-OMATPES (a learned potential that was trained on r²SCAN), at its own relaxed structure and not DFT's", "program": "UPET 0.3.1; MACE 0.3.16; ASE 3.30", "calculation": "a look by learned potentials", "values": {"volume": 11.49}, "minus_measured": {"volume": 0.12}, "vCPU_hours": 0.71, "longest_run": "The learned potentials MACE-MPA-0, PET-MAD, PET-OMat and PET-OMATPES, relaxation in each (66 atoms): 2.2 min on 4 vCPUs (Intel Xeon)", "time_is_shared_with": ["PET-MAD", "PET-OMat", "MACE-MPA-0"]}], "the local density approximation": [{"method": "LDA", "program": "our DFT code", "values": {"volume": 11.29, "a": 12.615, "b": 4.767, "c": 5.414, "β": 103.87}, "minus_measured": {"volume": -0.08, "a": -0.031, "b": -0.015, "c": -0.011, "β": -0.04}, "volume_above_measured_percent": -0.7, "vCPU_hours": 0.11, "longest_run": "Our DFT code, LDA single point with band energies (14 atoms, 162 k-points, bands at 238 k-points): 12 s on 16 vCPUs (Intel Xeon)"}], "GGAs": [{"method": "AM05", "program": "VASP 6.6.1", "values": {"volume": 11.73, "a": 12.746, "b": 4.845, "c": 5.472, "β": 103.59}, "minus_measured": {"volume": 0.36, "a": 0.1, "b": 0.063, "c": 0.047, "β": -0.32}, "volume_above_measured_percent": 3.2}, {"method": "BLYP", "program": "our DFT code", "values": {"volume": 12.56, "a": 13.054, "b": 4.97, "c": 5.571, "β": 103.33}, "minus_measured": {"volume": 1.19, "a": 0.408, "b": 0.188, "c": 0.146, "β": -0.58}, "volume_above_measured_percent": 10.4, "vCPU_hours": 0.12, "longest_run": "Our DFT code, BLYP single point (14 atoms, 243 k-points): 10 s on 4 vCPUs (AMD EPYC)"}, {"method": "PBE", "program": "VASP 6.6.1", "values": {"volume": 12.12, "a": 12.885, "b": 4.903, "c": 5.522, "β": 103.52}, "minus_measured": {"volume": 0.75, "a": 0.239, "b": 0.121, "c": 0.097, "β": -0.39}, "volume_above_measured_percent": 6.5}, {"method": "PBE", "program": "our DFT code", "values": {"volume": 12.1, "a": 12.879, "b": 4.902, "c": 5.521, "β": 103.54}, "minus_measured": {"volume": 0.73, "a": 0.233, "b": 0.12, "c": 0.096, "β": -0.37}, "volume_above_measured_percent": 6.4, "vCPU_hours": 0.11, "longest_run": "Our DFT code, PBE relaxation (14 atoms, 120 k-points, 7 steps): 9 s on 16 vCPUs (Intel Xeon)"}, {"method": "PBEsol", "program": "our DFT code", "values": {"volume": 11.64, "a": 12.724, "b": 4.827, "c": 5.462, "β": 103.7}, "minus_measured": {"volume": 0.27, "a": 0.078, "b": 0.045, "c": 0.037, "β": -0.21}, "volume_above_measured_percent": 2.3, "vCPU_hours": 0.13, "longest_run": "Our DFT code, PBEsol single point with band energies (14 atoms, 162 k-points, bands at 217 k-points): 17 s on 16 vCPUs (Intel Xeon)"}, {"method": "PBEsol", "program": "VASP 6.6.1", "values": {"volume": 11.66, "a": 12.728, "b": 4.832, "c": 5.464, "β": 103.69}, "minus_measured": {"volume": 0.29, "a": 0.082, "b": 0.05, "c": 0.039, "β": -0.22}, "volume_above_measured_percent": 2.5}, {"method": "revPBE", "program": "our DFT code", "values": {"volume": 12.39, "a": 12.962, "b": 4.954, "c": 5.554, "β": 103.49}, "minus_measured": {"volume": 1.02, "a": 0.316, "b": 0.172, "c": 0.129, "β": -0.42}, "volume_above_measured_percent": 8.9, "vCPU_hours": 0.16, "longest_run": "Our DFT code, revPBE single point with band energies (14 atoms, 147 k-points, bands at 237 k-points): 19 s on 16 vCPUs (Intel Xeon)"}, {"method": "RPBE", "program": "our DFT code", "values": {"volume": 12.49, "a": 12.993, "b": 4.974, "c": 5.566, "β": 103.49}, "minus_measured": {"volume": 1.12, "a": 0.347, "b": 0.192, "c": 0.141, "β": -0.42}, "volume_above_measured_percent": 9.8, "vCPU_hours": 0.13, "longest_run": "Our DFT code, RPBE single point with band energies (14 atoms, 147 k-points, bands at 237 k-points): 16 s on 16 vCPUs (Intel Xeon)"}], "GGAs with dispersion forces": [{"method": "BEEF-vdW", "program": "VASP 6.6.1", "values": {"volume": 12.22, "a": 12.927, "b": 4.92, "c": 5.533, "β": 103.46}, "minus_measured": {"volume": 0.85, "a": 0.281, "b": 0.138, "c": 0.108, "β": -0.45}, "volume_above_measured_percent": 7.5}, {"method": "optB86b-vdW", "program": "VASP 6.6.1", "values": {"volume": 11.79, "a": 12.786, "b": 4.851, "c": 5.481, "β": 103.74}, "minus_measured": {"volume": 0.42, "a": 0.14, "b": 0.069, "c": 0.056, "β": -0.17}, "volume_above_measured_percent": 3.7}, {"method": "optB88-vdW", "program": "VASP 6.6.1", "values": {"volume": 11.92, "a": 12.84, "b": 4.868, "c": 5.498, "β": 103.69}, "minus_measured": {"volume": 0.55, "a": 0.194, "b": 0.086, "c": 0.073, "β": -0.22}, "volume_above_measured_percent": 4.8}, {"method": "PBE+D3", "program": "our DFT code", "values": {"volume": 11.79, "a": 12.788, "b": 4.849, "c": 5.481, "β": 103.72}, "minus_measured": {"volume": 0.42, "a": 0.142, "b": 0.067, "c": 0.056, "β": -0.19}, "volume_above_measured_percent": 3.7, "vCPU_hours": 0.097, "longest_run": "Our DFT code, PBE+D3 single point (14 atoms, 240 k-points): 10 s on 4 vCPUs (AMD EPYC)"}, {"method": "rev-vdW-DF2", "program": "VASP 6.6.1", "values": {"volume": 11.83, "a": 12.801, "b": 4.856, "c": 5.486, "β": 103.71}, "minus_measured": {"volume": 0.46, "a": 0.155, "b": 0.074, "c": 0.061, "β": -0.2}, "volume_above_measured_percent": 4.0}, {"method": "revPBE+D3", "program": "our DFT code", "values": {"volume": 11.74, "a": 12.772, "b": 4.843, "c": 5.471, "β": 103.77}, "minus_measured": {"volume": 0.37, "a": 0.126, "b": 0.061, "c": 0.046, "β": -0.14}, "volume_above_measured_percent": 3.2, "vCPU_hours": 0.099, "longest_run": "Our DFT code, revPBE+D3 single point (14 atoms, 240 k-points): 9 s on 4 vCPUs (AMD EPYC)"}, {"method": "rVV10", "program": "VASP 6.6.1", "values": {"volume": 12.19, "a": 12.947, "b": 4.902, "c": 5.535, "β": 103.66}, "minus_measured": {"volume": 0.82, "a": 0.301, "b": 0.12, "c": 0.11, "β": -0.25}, "volume_above_measured_percent": 7.2}, {"method": "vdW-DF-cx", "program": "VASP 6.6.1", "values": {"volume": 11.69, "a": 12.743, "b": 4.836, "c": 5.467, "β": 103.77}, "minus_measured": {"volume": 0.32, "a": 0.097, "b": 0.054, "c": 0.042, "β": -0.14}, "volume_above_measured_percent": 2.8}, {"method": "vdW-DF2", "program": "VASP 6.6.1", "values": {"volume": 12.75, "a": 13.152, "b": 4.983, "c": 5.599, "β": 103.46}, "minus_measured": {"volume": 1.38, "a": 0.506, "b": 0.201, "c": 0.174, "β": -0.45}, "volume_above_measured_percent": 12.1}, {"method": "vdW-DF3-opt2", "program": "VASP 6.6.1", "values": {"volume": 11.77, "a": 12.784, "b": 4.846, "c": 5.479, "β": 103.75}, "minus_measured": {"volume": 0.4, "a": 0.138, "b": 0.064, "c": 0.054, "β": -0.16}, "volume_above_measured_percent": 3.5}], "meta-GGAs": [{"method": "LAK", "program": "VASP 6.6.1", "values": {"volume": 11.8, "a": 12.803, "b": 4.837, "c": 5.489, "β": 103.61}, "minus_measured": {"volume": 0.43, "a": 0.157, "b": 0.055, "c": 0.064, "β": -0.3}, "volume_above_measured_percent": 3.7}, {"method": "MS2", "program": "VASP 6.6.1", "values": {"volume": 11.59, "a": 12.716, "b": 4.816, "c": 5.454, "β": 103.77}, "minus_measured": {"volume": 0.22, "a": 0.07, "b": 0.034, "c": 0.029, "β": -0.14}, "volume_above_measured_percent": 1.9, "notes_on_the_results": {"notes": ["With the PAW file Sb_sv_GW, MS2's forces can be rough on this run's grid, so the atoms' positions and the cell may be slightly off, and with them the gap and its edges' k-points."]}}, {"method": "revTPSS", "program": "VASP 6.6.1", "values": {"volume": 11.72, "a": 12.754, "b": 4.838, "c": 5.478, "β": 103.8}, "minus_measured": {"volume": 0.35, "a": 0.108, "b": 0.056, "c": 0.053, "β": -0.11}, "volume_above_measured_percent": 3.1}, {"method": "r²SCAN", "program": "our DFT code", "values": {"volume": 11.53, "a": 12.697, "b": 4.807, "c": 5.447, "β": 103.74}, "minus_measured": {"volume": 0.16, "a": 0.051, "b": 0.025, "c": 0.022, "β": -0.17}, "volume_above_measured_percent": 1.4, "vCPU_hours": 0.11, "longest_run": "Our DFT code, r²SCAN single point (14 atoms, 240 k-points): 16 s on 4 vCPUs (AMD EPYC)"}, {"method": "r²SCAN", "program": "VASP 6.6.1", "values": {"volume": 11.57, "a": 12.708, "b": 4.812, "c": 5.453, "β": 103.72}, "minus_measured": {"volume": 0.2, "a": 0.062, "b": 0.03, "c": 0.028, "β": -0.19}, "volume_above_measured_percent": 1.7}, {"method": "r²SCAN", "program": "ABINIT 10.8.3", "values": {"volume": 11.49, "a": 12.688, "b": 4.798, "c": 5.44, "β": 103.75}, "minus_measured": {"volume": 0.12, "a": 0.042, "b": 0.016, "c": 0.015, "β": -0.16}, "volume_above_measured_percent": 1.0}, {"method": "r²SCAN+D3", "program": "our DFT code", "values": {"volume": 11.41, "a": 12.658, "b": 4.788, "c": 5.431, "β": 103.84}, "minus_measured": {"volume": 0.04, "a": 0.012, "b": 0.006, "c": 0.006, "β": -0.07}, "volume_above_measured_percent": 0.4, "vCPU_hours": 0.15, "longest_run": "Our DFT code, r²SCAN+D3 single point with band energies (14 atoms, 60 k-points, bands at 135 k-points): 19 s on 16 vCPUs (Intel Xeon)"}, {"method": "r²SCAN+D4", "program": "our DFT code", "values": {"volume": 11.43, "a": 12.663, "b": 4.79, "c": 5.433, "β": 103.82}, "minus_measured": {"volume": 0.06, "a": 0.017, "b": 0.008, "c": 0.008, "β": -0.09}, "volume_above_measured_percent": 0.5, "vCPU_hours": 0.1, "longest_run": "Our DFT code, r²SCAN+D4 single point (14 atoms, 240 k-points): 12 s on 4 vCPUs (AMD EPYC)"}, {"method": "r²SCAN+rVV10", "program": "our DFT code", "values": {"volume": 11.41, "a": 12.657, "b": 4.787, "c": 5.431, "β": 103.87}, "minus_measured": {"volume": 0.04, "a": 0.011, "b": 0.005, "c": 0.006, "β": -0.04}, "volume_above_measured_percent": 0.3, "vCPU_hours": 0.12, "longest_run": "Our DFT code, r²SCAN+rVV10 single point (14 atoms, 60 k-points, spin-polarised): 8 s on 4 vCPUs (AMD EPYC)"}, {"method": "SCAN", "program": "VASP 6.6.1", "values": {"volume": 11.54, "a": 12.697, "b": 4.805, "c": 5.451, "β": 103.66}, "minus_measured": {"volume": 0.17, "a": 0.051, "b": 0.023, "c": 0.026, "β": -0.25}, "volume_above_measured_percent": 1.5}], "hybrid functionals": [{"method": "B3LYP", "program": "our DFT code", "values": {"volume": 11.87, "a": 12.824, "b": 4.859, "c": 5.484, "β": 103.45}, "minus_measured": {"volume": 0.5, "a": 0.178, "b": 0.077, "c": 0.059, "β": -0.46}, "volume_above_measured_percent": 4.4, "vCPU_hours": 0.75, "longest_run": "Our DFT code, B3LYP single point with band energies (14 atoms, 100 k-points, bands at 3 k-points): 76 s on 16 vCPUs (Intel Xeon)"}, {"method": "HSE06", "program": "our DFT code", "values": {"volume": 11.48, "a": 12.677, "b": 4.8, "c": 5.439, "β": 103.69}, "minus_measured": {"volume": 0.11, "a": 0.031, "b": 0.018, "c": 0.014, "β": -0.22}, "volume_above_measured_percent": 1.0, "vCPU_hours": 0.97, "longest_run": "Our DFT code, HSE06 single point with band energies (14 atoms, 100 k-points, bands at 3 k-points): 1.9 min on 16 vCPUs (Intel Xeon)"}, {"method": "HSE06", "program": "VASP 6.6.1", "values": {"volume": 11.5, "a": 12.684, "b": 4.801, "c": 5.442, "β": 103.66}, "minus_measured": {"volume": 0.13, "a": 0.038, "b": 0.019, "c": 0.017, "β": -0.25}, "volume_above_measured_percent": 1.1}, {"method": "HSE06+D3", "program": "our DFT code", "values": {"volume": 11.2, "a": 12.585, "b": 4.752, "c": 5.403, "β": 103.97}, "minus_measured": {"volume": -0.17, "a": -0.061, "b": -0.03, "c": -0.022, "β": 0.06}, "volume_above_measured_percent": -1.5, "vCPU_hours": 0.56, "longest_run": "Our DFT code, HSE06+D3 relaxation (14 atoms, 36 k-points, 6 steps): 38 s on 16 vCPUs (Intel Xeon)"}, {"method": "HSEsol", "program": "our DFT code", "values": {"volume": 11.21, "a": 12.581, "b": 4.755, "c": 5.403, "β": 103.82}, "minus_measured": {"volume": -0.16, "a": -0.065, "b": -0.027, "c": -0.022, "β": -0.09}, "volume_above_measured_percent": -1.4, "vCPU_hours": 1.0, "longest_run": "Our DFT code, HSEsol relaxation (14 atoms, 36 k-points, 6 steps): 2.5 min on 16 vCPUs (Intel Xeon)"}, {"method": "PBE0", "program": "our DFT code", "values": {"volume": 11.47, "a": 12.673, "b": 4.798, "c": 5.439, "β": 103.7}, "minus_measured": {"volume": 0.1, "a": 0.027, "b": 0.016, "c": 0.014, "β": -0.21}, "volume_above_measured_percent": 0.9, "vCPU_hours": 0.48, "longest_run": "Our DFT code, PBE0 single point with band energies (14 atoms, 100 k-points, bands at 3 k-points): 41 s on 16 vCPUs (Intel Xeon)"}, {"method": "r²SCAN0", "program": "our DFT code", "values": {"volume": 11.2, "a": 12.586, "b": 4.751, "c": 5.402, "β": 103.82}, "minus_measured": {"volume": -0.17, "a": -0.06, "b": -0.031, "c": -0.023, "β": -0.09}, "volume_above_measured_percent": -1.5, "vCPU_hours": 0.5, "longest_run": "Our DFT code, r²SCAN0 relaxation (14 atoms, 36 k-points, 7 steps): 46 s on 16 vCPUs (AMD EPYC)"}, {"method": "r²SCANh", "program": "our DFT code", "values": {"volume": 11.39, "a": 12.648, "b": 4.782, "c": 5.428, "β": 103.79}, "minus_measured": {"volume": 0.02, "a": 0.002, "b": 0.0, "c": 0.003, "β": -0.12}, "volume_above_measured_percent": 0.1, "vCPU_hours": 0.57, "longest_run": "Our DFT code, r²SCANh single point with band energies (14 atoms, 100 k-points, bands at 3 k-points): 36 s on 16 vCPUs (Intel Xeon)"}]}, "without_a_value": [{"methods": ["r²SCAN-L in VASP"], "why": "Our set-up doesn't run it."}, {"methods": ["OFR2 in VASP"], "why": "Our set-up doesn't run it."}]}